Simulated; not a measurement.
{"formula": "TlAsS2", "space_group": "P2_1/c", "property": "cell", "units": {"volume": "Å³ per atom", "a": "Å", "b": "Å", "c": "Å", "β": "degrees"}, "notes": ["The measured volume is a single paper's, mostly at room temperature, and other papers' can differ from it by 1 or 2%.", "A calculated cell leaves out zero-point and thermal expansion, unless its method names them.", "The starting structure is a measured one from the Crystallography Open Database, with 32 atoms in the primitive cell.", "The measured cell has been carried to the calculated one's setting, which needn't be its paper's.", "A method without structure_from relaxed the crystal itself. Its time sums all of its runs on this crystal, with any search of magnetic orders. A method with structure_from starts from that ground state, whose runs its time leaves out, and so does one with relaxed_again_from, which then relaxes the crystal by its own method. Runs on elements and free atoms, which many crystals share, are mostly left out too. Machines differ, so like runs' times can differ severalfold. K-points are counted before symmetry."], "caution": "Some of these results are doubtful; see the notes after them.", "measured": [{"quantity": "volume", "value": 25.76, "conditions": "at an unlisted temperature", "source": "Balić-Žunić et al., Neues Jahrbuch für Mineralogie, Abhandlungen 168, 213, 1995; COD 9011731"}, {"quantity": "a", "value": 6.114, "conditions": "at an unlisted temperature", "source": "Balić-Žunić et al., Neues Jahrbuch für Mineralogie, Abhandlungen 168, 213, 1995; COD 9011731"}, {"quantity": "b", "value": 11.313, "conditions": "at an unlisted temperature", "source": "Balić-Žunić et al., Neues Jahrbuch für Mineralogie, Abhandlungen 168, 213, 1995; COD 9011731"}, {"quantity": "c", "value": 12.296, "conditions": "at an unlisted temperature", "source": "Balić-Žunić et al., Neues Jahrbuch für Mineralogie, Abhandlungen 168, 213, 1995; COD 9011731"}, {"quantity": "β", "value": 104.21, "conditions": "at an unlisted temperature", "source": "Balić-Žunić et al., Neues Jahrbuch für Mineralogie, Abhandlungen 168, 213, 1995; COD 9011731"}], "calculated": {"the local density approximation": [{"method": "LDA", "program": "our DFT code", "values": {"volume": 23.44, "a": 5.906, "b": 11.095, "c": 11.818, "β": 104.38}, "minus_measured": {"volume": -2.32, "a": -0.208, "b": -0.218, "c": -0.478, "β": 0.17}, "volume_above_measured_percent": -9.0, "vCPU_hours": 0.75, "longest_run": "Our DFT code, LDA single point (32 atoms, 12 k-points, spin-polarised): 59 s on 4 vCPUs (Intel Xeon)"}], "GGAs": [{"method": "AM05", "program": "VASP 6.6.1", "values": {"volume": 26.72, "a": 6.185, "b": 11.4, "c": 12.568, "β": 105.16}, "minus_measured": {"volume": 0.96, "a": 0.071, "b": 0.087, "c": 0.272, "β": 0.95}, "volume_above_measured_percent": 3.7}, {"method": "BLYP", "program": "our DFT code", "caution": "Some of these results are doubtful; see the notes after them.", "values": {"volume": 36.63, "a": 6.659, "b": 12.176, "c": 15.396, "β": 110.1}, "minus_measured": {"volume": 10.87, "a": 0.545, "b": 0.863, "c": 3.1, "β": 5.89}, "volume_above_measured_percent": 42.2, "vCPU_hours": 1.2, "longest_run": "Our DFT code, BLYP single point (32 atoms, 12 k-points, spin-polarised): 83 s on 4 vCPUs (Intel Xeon)"}, {"method": "PBE", "program": "VASP 6.6.1", "values": {"volume": 29.0, "a": 6.322, "b": 11.655, "c": 13.087, "β": 105.76}, "minus_measured": {"volume": 3.24, "a": 0.208, "b": 0.342, "c": 0.791, "β": 1.55}, "volume_above_measured_percent": 12.6}, {"method": "PBE", "program": "our DFT code", "values": {"volume": 28.96, "a": 6.322, "b": 11.646, "c": 13.082, "β": 105.78}, "minus_measured": {"volume": 3.2, "a": 0.208, "b": 0.333, "c": 0.786, "β": 1.57}, "volume_above_measured_percent": 12.4, "vCPU_hours": 1.1, "longest_run": "Our DFT code, PBE single point (32 atoms, 12 k-points, spin-polarised): 63 s on 4 vCPUs (Intel Xeon)"}, {"method": "PBEsol", "program": "our DFT code", "values": {"volume": 24.95, "a": 6.046, "b": 11.251, "c": 12.129, "β": 104.64}, "minus_measured": {"volume": -0.81, "a": -0.068, "b": -0.062, "c": -0.167, "β": 0.43}, "volume_above_measured_percent": -3.2, "vCPU_hours": 1.2, "longest_run": "Our DFT code, PBEsol single point (32 atoms, 12 k-points, spin-polarised): 83 s on 4 vCPUs (Intel Xeon)"}, {"method": "PBEsol", "program": "VASP 6.6.1", "values": {"volume": 24.99, "a": 6.053, "b": 11.254, "c": 12.136, "β": 104.67}, "minus_measured": {"volume": -0.77, "a": -0.061, "b": -0.059, "c": -0.16, "β": 0.46}, "volume_above_measured_percent": -3.0}, {"method": "revPBE", "program": "our DFT code", "caution": "Some of these results are doubtful; see the notes after them.", "values": {"volume": 36.58}, "minus_measured": {"volume": 10.82}, "volume_above_measured_percent": 42.0, "vCPU_hours": 1.1, "longest_run": "Our DFT code, revPBE relaxation (32 atoms, 12 k-points, 18 steps): 1.7 min on 16 vCPUs (Intel Xeon)"}, {"method": "RPBE", "program": "our DFT code", "caution": "Some of these results are doubtful; see the notes after them.", "values": {"volume": 37.57}, "minus_measured": {"volume": 11.81}, "volume_above_measured_percent": 45.8, "vCPU_hours": 1.1, "longest_run": "Our DFT code, RPBE single point (32 atoms, 12 k-points, spin-polarised): 67 s on 4 vCPUs (Intel Xeon)"}], "GGAs with dispersion forces": [{"method": "BEEF-vdW", "program": "VASP 6.6.1", "values": {"volume": 30.64, "a": 6.43, "b": 11.822, "c": 13.392, "β": 105.63}, "minus_measured": {"volume": 4.88, "a": 0.316, "b": 0.509, "c": 1.096, "β": 1.42}, "volume_above_measured_percent": 18.9}, {"method": "optB86b-vdW", "program": "VASP 6.6.1", "values": {"volume": 25.86, "a": 6.1, "b": 11.386, "c": 12.312, "β": 104.64}, "minus_measured": {"volume": 0.1, "a": -0.014, "b": 0.073, "c": 0.016, "β": 0.43}, "volume_above_measured_percent": 0.4}, {"method": "optB88-vdW", "program": "VASP 6.6.1", "values": {"volume": 26.7, "a": 6.158, "b": 11.508, "c": 12.477, "β": 104.89}, "minus_measured": {"volume": 0.94, "a": 0.044, "b": 0.195, "c": 0.181, "β": 0.68}, "volume_above_measured_percent": 3.6}, {"method": "PBE+D3", "program": "our DFT code", "caution": "Some of these results are doubtful; see the notes after them.", "values": {"volume": 26.87, "a": 6.209, "b": 11.404, "c": 12.549, "β": 104.63}, "minus_measured": {"volume": 1.11, "a": 0.095, "b": 0.091, "c": 0.253, "β": 0.42}, "volume_above_measured_percent": 4.3, "vCPU_hours": 1.5, "longest_run": "Our DFT code, PBE+D3 single point (32 atoms, 12 k-points, spin-polarised): 67 s on 4 vCPUs (Intel Xeon)", "notes_on_the_results": {"notes": ["D3's coefficients change steeply with this crystal's size, which may have given it a false cell, energy, modulus or magnetic order."]}}, {"method": "rev-vdW-DF2", "program": "VASP 6.6.1", "values": {"volume": 26.14, "a": 6.12, "b": 11.42, "c": 12.374, "β": 104.71}, "minus_measured": {"volume": 0.38, "a": 0.006, "b": 0.107, "c": 0.078, "β": 0.5}, "volume_above_measured_percent": 1.5}, {"method": "revPBE+D3", "program": "our DFT code", "values": {"volume": 24.97, "a": 6.026, "b": 11.24, "c": 12.177, "β": 104.35}, "minus_measured": {"volume": -0.79, "a": -0.088, "b": -0.073, "c": -0.119, "β": 0.14}, "volume_above_measured_percent": -3.1, "vCPU_hours": 1.5, "longest_run": "Our DFT code, revPBE+D3 single point (32 atoms, 12 k-points, spin-polarised): 89 s on 4 vCPUs (Intel Xeon)"}, {"method": "rVV10", "program": "VASP 6.6.1", "values": {"volume": 26.78, "a": 6.158, "b": 11.562, "c": 12.463, "β": 105.04}, "minus_measured": {"volume": 1.02, "a": 0.044, "b": 0.249, "c": 0.167, "β": 0.83}, "volume_above_measured_percent": 3.9}, {"method": "vdW-DF-cx", "program": "VASP 6.6.1", "values": {"volume": 25.07, "a": 6.043, "b": 11.287, "c": 12.15, "β": 104.46}, "minus_measured": {"volume": -0.69, "a": -0.071, "b": -0.026, "c": -0.146, "β": 0.25}, "volume_above_measured_percent": -2.7}, {"method": "vdW-DF2", "program": "VASP 6.6.1", "values": {"volume": 30.74, "a": 6.437, "b": 12.039, "c": 13.194, "β": 105.81}, "minus_measured": {"volume": 4.98, "a": 0.323, "b": 0.726, "c": 0.898, "β": 1.6}, "volume_above_measured_percent": 19.3}, {"method": "vdW-DF3-opt2", "program": "VASP 6.6.1", "values": {"volume": 25.77, "a": 6.09, "b": 11.379, "c": 12.301, "β": 104.64}, "minus_measured": {"volume": 0.01, "a": -0.024, "b": 0.066, "c": 0.005, "β": 0.43}, "volume_above_measured_percent": 0.0}], "meta-GGAs": [{"method": "LAK", "program": "VASP 6.6.1", "values": {"volume": 29.32, "a": 6.379, "b": 11.731, "c": 12.976, "β": 104.91}, "minus_measured": {"volume": 3.56, "a": 0.265, "b": 0.418, "c": 0.68, "β": 0.7}, "volume_above_measured_percent": 13.8}, {"method": "MS2", "program": "VASP 6.6.1", "values": {"volume": 26.4, "a": 6.171, "b": 11.384, "c": 12.427, "β": 104.63}, "minus_measured": {"volume": 0.64, "a": 0.057, "b": 0.071, "c": 0.131, "β": 0.42}, "volume_above_measured_percent": 2.5}, {"method": "OFR2", "program": "VASP 6.6.1", "values": {"volume": 25.64, "a": 6.086, "b": 11.341, "c": 12.29, "β": 104.69}, "minus_measured": {"volume": -0.12, "a": -0.028, "b": 0.028, "c": -0.006, "β": 0.48}, "volume_above_measured_percent": -0.5}, {"method": "revTPSS", "program": "VASP 6.6.1", "values": {"volume": 26.11, "a": 6.161, "b": 11.369, "c": 12.313, "β": 104.39}, "minus_measured": {"volume": 0.35, "a": 0.047, "b": 0.056, "c": 0.017, "β": 0.18}, "volume_above_measured_percent": 1.3}, {"method": "r²SCAN", "program": "our DFT code", "values": {"volume": 27.13, "a": 6.207, "b": 11.491, "c": 12.595, "β": 104.85}, "minus_measured": {"volume": 1.37, "a": 0.093, "b": 0.178, "c": 0.299, "β": 0.64}, "volume_above_measured_percent": 5.3, "vCPU_hours": 1.4, "longest_run": "Our DFT code, r²SCAN single point with band energies (32 atoms, 12 k-points, bands at 63 k-points): 46 s on 16 vCPUs (Intel Xeon)"}, {"method": "r²SCAN", "program": "VASP 6.6.1", "values": {"volume": 27.12, "a": 6.205, "b": 11.49, "c": 12.595, "β": 104.86}, "minus_measured": {"volume": 1.36, "a": 0.091, "b": 0.177, "c": 0.299, "β": 0.65}, "volume_above_measured_percent": 5.3}, {"method": "r²SCAN", "program": "ABINIT 10.8.3", "values": {"volume": 27.16, "a": 6.209, "b": 11.498, "c": 12.592, "β": 104.79}, "minus_measured": {"volume": 1.4, "a": 0.095, "b": 0.185, "c": 0.296, "β": 0.58}, "volume_above_measured_percent": 5.4}, {"method": "r²SCAN+D3", "program": "our DFT code", "values": {"volume": 26.0, "a": 6.118, "b": 11.374, "c": 12.36, "β": 104.68}, "minus_measured": {"volume": 0.24, "a": 0.004, "b": 0.061, "c": 0.064, "β": 0.47}, "volume_above_measured_percent": 0.9, "vCPU_hours": 1.5, "longest_run": "Our DFT code, r²SCAN+D3 single point with band energies (32 atoms, 12 k-points, bands at 63 k-points): 49 s on 16 vCPUs (Intel Xeon)"}, {"method": "r²SCAN+D4", "program": "our DFT code", "values": {"volume": 26.56, "a": 6.185, "b": 11.417, "c": 12.409, "β": 104.12}, "minus_measured": {"volume": 0.8, "a": 0.071, "b": 0.104, "c": 0.113, "β": -0.09}, "volume_above_measured_percent": 3.1, "vCPU_hours": 1.5, "longest_run": "Our DFT code, r²SCAN+D4 relaxation (32 atoms, 12 k-points, 10 steps): 42 s on 16 vCPUs (Intel Xeon)"}, {"method": "r²SCAN+rVV10", "program": "our DFT code", "values": {"volume": 25.76, "a": 6.097, "b": 11.36, "c": 12.3, "β": 104.65}, "minus_measured": {"volume": 0.0, "a": -0.017, "b": 0.047, "c": 0.004, "β": 0.44}, "volume_above_measured_percent": 0.0, "vCPU_hours": 1.3, "longest_run": "Our DFT code, r²SCAN+rVV10 relaxation (32 atoms, 12 k-points, 11 steps): 57 s on 16 vCPUs (Intel Xeon)"}, {"method": "r²SCAN-L", "program": "VASP 6.6.1", "values": {"volume": 27.31, "a": 6.228, "b": 11.513, "c": 12.603, "β": 104.75}, "minus_measured": {"volume": 1.55, "a": 0.114, "b": 0.2, "c": 0.307, "β": 0.54}, "volume_above_measured_percent": 6.0}, {"method": "SCAN", "program": "VASP 6.6.1", "values": {"volume": 26.73, "a": 6.176, "b": 11.447, "c": 12.513, "β": 104.8}, "minus_measured": {"volume": 0.97, "a": 0.062, "b": 0.134, "c": 0.217, "β": 0.59}, "volume_above_measured_percent": 3.7}], "hybrid functionals": [{"method": "B3LYP", "program": "our DFT code", "caution": "Some of these results are doubtful; see the notes after them.", "values": {"volume": 33.58, "a": 6.573, "b": 11.941, "c": 14.344, "β": 107.35}, "minus_measured": {"volume": 7.82, "a": 0.459, "b": 0.628, "c": 2.048, "β": 3.14}, "volume_above_measured_percent": 30.3, "vCPU_hours": 4.0, "longest_run": "Our DFT code, B3LYP relaxation (32 atoms, 6 k-points, 12 steps): 3.9 min on 32 vCPUs (AMD EPYC)"}, {"method": "HSE06", "program": "our DFT code", "values": {"volume": 28.4, "a": 6.318, "b": 11.521, "c": 12.925, "β": 105}, "minus_measured": {"volume": 2.64, "a": 0.204, "b": 0.208, "c": 0.629, "β": 0.79}, "volume_above_measured_percent": 10.2, "vCPU_hours": 2.7, "longest_run": "Our DFT code, HSE06 relaxation (32 atoms, 6 k-points, 7 steps): 78 s on 32 vCPUs (AMD EPYC)"}, {"method": "HSE06", "program": "VASP 6.6.1", "values": {"volume": 28.23, "a": 6.287, "b": 11.542, "c": 12.864, "β": 104.57}, "minus_measured": {"volume": 2.47, "a": 0.173, "b": 0.229, "c": 0.568, "β": 0.36}, "volume_above_measured_percent": 9.6}, {"method": "HSE06+D3", "program": "our DFT code", "values": {"volume": 24.71, "a": 6.037, "b": 11.168, "c": 12.114, "β": 104.44}, "minus_measured": {"volume": -1.05, "a": -0.077, "b": -0.145, "c": -0.182, "β": 0.23}, "volume_above_measured_percent": -4.1, "vCPU_hours": 2.3, "longest_run": "Our DFT code, HSE06+D3 relaxation (32 atoms, 6 k-points, 8 steps): 71 s on 32 vCPUs (AMD EPYC)"}, {"method": "HSEsol", "program": "our DFT code", "values": {"volume": 25.58, "a": 6.118, "b": 11.254, "c": 12.289, "β": 104.62}, "minus_measured": {"volume": -0.18, "a": 0.004, "b": -0.059, "c": -0.007, "β": 0.41}, "volume_above_measured_percent": -0.7, "vCPU_hours": 20, "longest_run": "Our DFT code, HSEsol relaxation (32 atoms, 6 k-points, 7 steps): 26 min on 32 vCPUs (AMD EPYC)"}, {"method": "PBE0", "program": "our DFT code", "values": {"volume": 28.26, "a": 6.308, "b": 11.51, "c": 12.893, "β": 104.96}, "minus_measured": {"volume": 2.5, "a": 0.194, "b": 0.197, "c": 0.597, "β": 0.75}, "volume_above_measured_percent": 9.7, "vCPU_hours": 2.7, "longest_run": "Our DFT code, PBE0 relaxation (32 atoms, 6 k-points, 8 steps): 92 s on 32 vCPUs (AMD EPYC)"}, {"method": "r²SCAN0", "program": "our DFT code", "values": {"volume": 27.24, "a": 6.234, "b": 11.428, "c": 12.637, "β": 104.49}, "minus_measured": {"volume": 1.48, "a": 0.12, "b": 0.115, "c": 0.341, "β": 0.28}, "volume_above_measured_percent": 5.7, "vCPU_hours": 3.0, "longest_run": "Our DFT code, r²SCAN0 relaxation (32 atoms, 6 k-points, 9 steps): 2.0 min on 32 vCPUs (AMD EPYC)"}, {"method": "r²SCANh", "program": "our DFT code", "values": {"volume": 27.19, "a": 6.221, "b": 11.459, "c": 12.623, "β": 104.76}, "minus_measured": {"volume": 1.43, "a": 0.107, "b": 0.146, "c": 0.327, "β": 0.55}, "volume_above_measured_percent": 5.5, "vCPU_hours": 2.8, "longest_run": "Our DFT code, r²SCANh relaxation (32 atoms, 6 k-points, 6 steps): 2.1 min on 32 vCPUs (AMD EPYC)"}]}, "notes_on_the_results": {"notes_on_several_methods": [{"methods": ["BLYP", "revPBE", "RPBE", "B3LYP"], "note": "Its relaxation moved far from the starting structure, so its bonding may differ from the real crystal's."}]}}